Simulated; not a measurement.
{"formula": "CaMgSiO4", "space_group": "Pnma", "property": "cell", "units": {"volume": "Å³ per atom", "a": "Å", "b": "Å", "c": "Å"}, "notes": ["The measured volume is a single paper's, mostly at room temperature, and other papers' can differ from it by 1 or 2%.", "A calculated cell leaves out zero-point and thermal expansion, unless its method names them.", "The starting structure is a measured one from the Crystallography Open Database, with 28 atoms in the primitive cell.", "A method without structure_from relaxed the crystal itself. Its time sums all of its runs on this crystal, with any search of magnetic orders. A method with structure_from starts from that ground state, whose runs its time leaves out, and so does one with relaxed_again_from, which then relaxes the crystal by its own method. Runs on elements and free atoms, which many crystals share, are mostly left out too. Machines differ, so like runs' times can differ severalfold. K-points are counted before symmetry."], "measured": [{"quantity": "volume", "value": 12.24, "conditions": "at an unlisted temperature", "source": "Pilati et al., Acta Crystallographica B, 1995; COD 2101344"}, {"quantity": "a", "value": 11.11, "conditions": "at an unlisted temperature", "source": "Pilati et al., Acta Crystallographica B, 1995; COD 2101344"}, {"quantity": "b", "value": 6.389, "conditions": "at an unlisted temperature", "source": "Pilati et al., Acta Crystallographica B, 1995; COD 2101344"}, {"quantity": "c", "value": 4.828, "conditions": "at an unlisted temperature", "source": "Pilati et al., Acta Crystallographica B, 1995; COD 2101344"}], "calculated": {"the local density approximation": [{"method": "LDA", "program": "our DFT code", "values": {"volume": 11.66, "a": 10.921, "b": 6.271, "c": 4.768}, "minus_measured": {"volume": -0.58, "a": -0.189, "b": -0.118, "c": -0.06}, "volume_above_measured_percent": -4.7, "vCPU_hours": 0.18, "longest_run": "Our DFT code, LDA single point (28 atoms, 120 k-points): 35 s on 4 vCPUs (Intel Xeon)"}], "GGAs": [{"method": "AM05", "program": "VASP 6.6.1", "values": {"volume": 12.22, "a": 11.124, "b": 6.368, "c": 4.83}, "minus_measured": {"volume": -0.02, "a": 0.014, "b": -0.021, "c": 0.002}, "volume_above_measured_percent": -0.2}, {"method": "BLYP", "program": "our DFT code", "values": {"volume": 12.78, "a": 11.306, "b": 6.463, "c": 4.898}, "minus_measured": {"volume": 0.54, "a": 0.196, "b": 0.074, "c": 0.07}, "volume_above_measured_percent": 4.4, "vCPU_hours": 0.18, "longest_run": "Our DFT code, BLYP single point (28 atoms, 120 k-points): 44 s on 4 vCPUs (Intel Xeon)"}, {"method": "PBE", "program": "our DFT code", "values": {"volume": 12.52, "a": 11.214, "b": 6.424, "c": 4.866}, "minus_measured": {"volume": 0.28, "a": 0.104, "b": 0.035, "c": 0.038}, "volume_above_measured_percent": 2.3, "vCPU_hours": 0.18, "longest_run": "Our DFT code, PBE single point (28 atoms, 120 k-points): 49 s on 4 vCPUs (Intel Xeon)"}, {"method": "PBEsol", "program": "our DFT code", "values": {"volume": 12.11, "a": 11.074, "b": 6.353, "c": 4.82}, "minus_measured": {"volume": -0.13, "a": -0.036, "b": -0.036, "c": -0.008}, "volume_above_measured_percent": -1.1, "vCPU_hours": 0.16, "longest_run": "Our DFT code, PBEsol single point (28 atoms, 120 k-points): 41 s on 4 vCPUs (Intel Xeon)"}, {"method": "revPBE", "program": "our DFT code", "values": {"volume": 12.86, "a": 11.33, "b": 6.481, "c": 4.903}, "minus_measured": {"volume": 0.62, "a": 0.22, "b": 0.092, "c": 0.075}, "volume_above_measured_percent": 5.1, "vCPU_hours": 0.2, "longest_run": "Our DFT code, revPBE single point (28 atoms, 120 k-points): 43 s on 4 vCPUs (Intel Xeon)"}, {"method": "RPBE", "program": "our DFT code", "values": {"volume": 12.97, "a": 11.365, "b": 6.498, "c": 4.916}, "minus_measured": {"volume": 0.73, "a": 0.255, "b": 0.109, "c": 0.088}, "volume_above_measured_percent": 5.9, "vCPU_hours": 0.29, "longest_run": "Our DFT code, RPBE single point (28 atoms, 120 k-points): 43 s on 4 vCPUs (Intel Xeon)"}, {"method": "PBEsol, at 300 K with vibrations, on the crystal relaxed again in that", "program": "Our DFT code; the learned potential PET-OMAD; the learned potential PET-MAD; the learned potential PET-OMat", "relaxed_again_from": "r²SCAN", "calculation": "quasi-harmonic phonons", "notes": ["Learned potentials only chose its wavevectors and screened its stability."], "values": {"volume": 12.28}, "details": {"volume": "and 12.11 without them"}, "minus_measured": {"volume": 0.04}, "vCPU_hours": 3.0, "longest_run": "Our DFT code, PBEsol single point (56 atoms, 12 k-points): 59 s on 4 vCPUs (Intel Xeon)"}], "GGAs with dispersion forces": [{"method": "BEEF-vdW", "program": "VASP 6.6.1", "values": {"volume": 12.63, "a": 11.24, "b": 6.447, "c": 4.882}, "minus_measured": {"volume": 0.39, "a": 0.13, "b": 0.058, "c": 0.054}, "volume_above_measured_percent": 3.2}, {"method": "optB86b-vdW", "program": "VASP 6.6.1", "values": {"volume": 12.22, "a": 11.086, "b": 6.379, "c": 4.84}, "minus_measured": {"volume": -0.02, "a": -0.024, "b": -0.01, "c": 0.012}, "volume_above_measured_percent": -0.1}, {"method": "optB88-vdW", "program": "VASP 6.6.1", "values": {"volume": 12.27, "a": 11.099, "b": 6.386, "c": 4.847}, "minus_measured": {"volume": 0.03, "a": -0.011, "b": -0.003, "c": 0.019}, "volume_above_measured_percent": 0.2}, {"method": "PBE+D3", "program": "our DFT code", "values": {"volume": 12.19, "a": 11.083, "b": 6.373, "c": 4.831}, "minus_measured": {"volume": -0.05, "a": -0.027, "b": -0.016, "c": 0.003}, "volume_above_measured_percent": -0.4, "vCPU_hours": 0.17, "longest_run": "Our DFT code, PBE+D3 single point (28 atoms, 120 k-points): 44 s on 4 vCPUs (Intel Xeon)"}, {"method": "rev-vdW-DF2", "program": "VASP 6.6.1", "values": {"volume": 12.25, "a": 11.1, "b": 6.381, "c": 4.843}, "minus_measured": {"volume": 0.01, "a": -0.01, "b": -0.008, "c": 0.015}, "volume_above_measured_percent": 0.1}, {"method": "revPBE+D3", "program": "our DFT code", "values": {"volume": 12.19, "a": 11.074, "b": 6.378, "c": 4.83}, "minus_measured": {"volume": -0.05, "a": -0.036, "b": -0.011, "c": 0.002}, "volume_above_measured_percent": -0.4, "vCPU_hours": 0.19, "longest_run": "Our DFT code, revPBE+D3 single point (28 atoms, 120 k-points): 40 s on 4 vCPUs (Intel Xeon)"}, {"method": "rVV10", "program": "VASP 6.6.1", "values": {"volume": 12.43, "a": 11.146, "b": 6.413, "c": 4.867}, "minus_measured": {"volume": 0.19, "a": 0.036, "b": 0.024, "c": 0.039}, "volume_above_measured_percent": 1.5}, {"method": "vdW-DF-cx", "program": "VASP 6.6.1", "values": {"volume": 12.2, "a": 11.08, "b": 6.376, "c": 4.835}, "minus_measured": {"volume": -0.04, "a": -0.03, "b": -0.013, "c": 0.007}, "volume_above_measured_percent": -0.3}, {"method": "vdW-DF2", "program": "VASP 6.6.1", "values": {"volume": 12.79, "a": 11.268, "b": 6.471, "c": 4.911}, "minus_measured": {"volume": 0.55, "a": 0.158, "b": 0.082, "c": 0.083}, "volume_above_measured_percent": 4.5}, {"method": "vdW-DF3-opt2", "program": "VASP 6.6.1", "values": {"volume": 12.18, "a": 11.077, "b": 6.368, "c": 4.836}, "minus_measured": {"volume": -0.06, "a": -0.033, "b": -0.021, "c": 0.008}, "volume_above_measured_percent": -0.5}], "meta-GGAs": [{"method": "LAK", "program": "VASP 6.6.1", "values": {"volume": 12.2, "a": 11.111, "b": 6.378, "c": 4.819}, "minus_measured": {"volume": -0.04, "a": 0.001, "b": -0.011, "c": -0.009}, "volume_above_measured_percent": -0.4}, {"method": "MS2", "program": "VASP 6.6.1", "values": {"volume": 12.13, "a": 11.104, "b": 6.36, "c": 4.808}, "minus_measured": {"volume": -0.11, "a": -0.006, "b": -0.029, "c": -0.02}, "volume_above_measured_percent": -0.9}, {"method": "revTPSS", "program": "VASP 6.6.1", "values": {"volume": 12.29, "a": 11.156, "b": 6.381, "c": 4.833}, "minus_measured": {"volume": 0.05, "a": 0.046, "b": -0.008, "c": 0.005}, "volume_above_measured_percent": 0.4}, {"method": "r²SCAN", "program": "our DFT code", "values": {"volume": 12.14, "a": 11.091, "b": 6.366, "c": 4.815}, "minus_measured": {"volume": -0.1, "a": -0.019, "b": -0.023, "c": -0.013}, "volume_above_measured_percent": -0.8, "vCPU_hours": 0.12, "H100_GPU_hours": 0.00076, "longest_run": "Our DFT code, r²SCAN single point (28 atoms, 120 k-points): 42 s on 4 vCPUs (Intel Xeon Platinum 8259CL)"}, {"method": "r²SCAN", "program": "VASP 6.6.1", "values": {"volume": 12.1, "a": 11.085, "b": 6.356, "c": 4.809}, "minus_measured": {"volume": -0.14, "a": -0.025, "b": -0.033, "c": -0.019}, "volume_above_measured_percent": -1.1}, {"method": "r²SCAN+D3", "program": "our DFT code", "values": {"volume": 11.99, "a": 11.031, "b": 6.342, "c": 4.799}, "minus_measured": {"volume": -0.25, "a": -0.079, "b": -0.047, "c": -0.029}, "volume_above_measured_percent": -2.0, "vCPU_hours": 0.19, "longest_run": "Our DFT code, r²SCAN+D3 single point (28 atoms, 24 k-points, spin-polarised): 37 s on 4 vCPUs (Intel Xeon)"}, {"method": "r²SCAN+D4", "program": "our DFT code", "values": {"volume": 12.04, "a": 11.049, "b": 6.35, "c": 4.804}, "minus_measured": {"volume": -0.2, "a": -0.061, "b": -0.039, "c": -0.024}, "volume_above_measured_percent": -1.6, "vCPU_hours": 0.17, "longest_run": "Our DFT code, r²SCAN+D4 single point (28 atoms, 24 k-points, spin-polarised): 38 s on 4 vCPUs (Intel Xeon)"}, {"method": "r²SCAN+rVV10", "program": "our DFT code", "values": {"volume": 12.03, "a": 11.04, "b": 6.35, "c": 4.804}, "minus_measured": {"volume": -0.21, "a": -0.07, "b": -0.039, "c": -0.024}, "volume_above_measured_percent": -1.7, "vCPU_hours": 0.19, "longest_run": "Our DFT code, r²SCAN+rVV10 single point (28 atoms, 24 k-points, spin-polarised): 38 s on 4 vCPUs (Intel Xeon)"}, {"method": "SCAN", "program": "VASP 6.6.1", "values": {"volume": 12.02, "a": 11.052, "b": 6.345, "c": 4.801}, "minus_measured": {"volume": -0.22, "a": -0.058, "b": -0.044, "c": -0.027}, "volume_above_measured_percent": -1.8}, {"method": "r²SCAN, at 300 K with vibrations", "program": "Our DFT code; the learned potential PET-OMAD; the learned potential PET-MAD; the learned potential PET-OMat", "structure_from": "r²SCAN", "calculation": "quasi-harmonic phonons", "notes": ["Learned potentials only chose its wavevectors and screened its stability."], "values": {"volume": 12.31}, "details": {"volume": "and 12.14 without them"}, "minus_measured": {"volume": 0.07}, "vCPU_hours": 3.2, "longest_run": "Our DFT code, r²SCAN single point (56 atoms, 12 k-points): 37 s on 16 vCPUs (Intel Xeon)"}], "hybrid functionals": [{"method": "B3LYP", "program": "our DFT code", "values": {"volume": 12.42, "a": 11.203, "b": 6.401, "c": 4.848}, "minus_measured": {"volume": 0.18, "a": 0.093, "b": 0.012, "c": 0.02}, "volume_above_measured_percent": 1.4, "vCPU_hours": 0.79, "H100_GPU_hours": 0.00076, "longest_run": "Our DFT code, B3LYP relaxation (28 atoms, 18 k-points, 6 steps): 1.7 min on 16 vCPUs (AMD EPYC)"}, {"method": "HSE06", "program": "our DFT code", "values": {"volume": 12.19, "a": 11.13, "b": 6.365, "c": 4.817}, "minus_measured": {"volume": -0.05, "a": 0.02, "b": -0.024, "c": -0.011}, "volume_above_measured_percent": -0.4, "vCPU_hours": 0.41, "H100_GPU_hours": 0.00076, "longest_run": "Our DFT code, r²SCAN single point (28 atoms, 120 k-points): 42 s on 4 vCPUs (Intel Xeon Platinum 8259CL)"}, {"method": "HSE06+D3", "program": "our DFT code", "values": {"volume": 11.82, "a": 10.982, "b": 6.308, "c": 4.778}, "minus_measured": {"volume": -0.42, "a": -0.128, "b": -0.081, "c": -0.05}, "volume_above_measured_percent": -3.4, "vCPU_hours": 0.51, "longest_run": "Our DFT code, HSE06+D3 relaxation (28 atoms, 18 k-points, 5 steps): 43 s on 16 vCPUs (AMD EPYC)"}, {"method": "HSEsol", "program": "our DFT code", "values": {"volume": 11.9, "a": 11.027, "b": 6.315, "c": 4.785}, "minus_measured": {"volume": -0.34, "a": -0.083, "b": -0.074, "c": -0.043}, "volume_above_measured_percent": -2.8, "vCPU_hours": 2.1, "H100_GPU_hours": 0.00076, "longest_run": "Our DFT code, HSEsol relaxation (28 atoms, 18 k-points, 5 steps): 5.7 min on 16 vCPUs (AMD EPYC)"}, {"method": "PBE0", "program": "our DFT code", "values": {"volume": 12.18, "a": 11.126, "b": 6.365, "c": 4.816}, "minus_measured": {"volume": -0.06, "a": 0.016, "b": -0.024, "c": -0.012}, "volume_above_measured_percent": -0.5, "vCPU_hours": 0.46, "H100_GPU_hours": 0.00076, "longest_run": "Our DFT code, r²SCAN single point (28 atoms, 120 k-points): 42 s on 4 vCPUs (Intel Xeon Platinum 8259CL)"}, {"method": "r²SCAN0", "program": "our DFT code", "values": {"volume": 11.97, "a": 11.054, "b": 6.334, "c": 4.788}, "minus_measured": {"volume": -0.27, "a": -0.056, "b": -0.055, "c": -0.04}, "volume_above_measured_percent": -2.2, "vCPU_hours": 0.55, "H100_GPU_hours": 0.00076, "longest_run": "Our DFT code, r²SCAN0 relaxation (28 atoms, 18 k-points, 6 steps): 49 s on 16 vCPUs (AMD EPYC)"}, {"method": "r²SCANh", "program": "our DFT code", "values": {"volume": 12.07, "a": 11.076, "b": 6.353, "c": 4.804}, "minus_measured": {"volume": -0.17, "a": -0.034, "b": -0.036, "c": -0.024}, "volume_above_measured_percent": -1.4, "vCPU_hours": 0.47, "H100_GPU_hours": 0.00076, "longest_run": "Our DFT code, r²SCAN single point (28 atoms, 120 k-points): 42 s on 4 vCPUs (Intel Xeon Platinum 8259CL)"}], "quantum Monte Carlo and coupled clusters": [{"method": "AFQMC", "program": "Our DFT code; VASP 6.6.1", "structure_from": "r²SCAN", "calculation": "AFQMC on the volume", "qualified_as": {"volume": "in a supercell of 28 atoms, carried to the infinite crystal by the RPA"}, "uncertainty_of_the_calculation": {"volume": 0.14}, "notes": ["Our DFT code calculated the energy by auxiliary-field quantum Monte Carlo (AFQMC) at 10.99, 12.14 and 13.42 Å³ per atom, in a supercell of 28 atoms at one k-point, with a basis made from PBEsol's orbitals. VASP carried it to the infinite crystal by the random-phase approximation (RPA) on Hartree–Fock orbitals. The cell's shape changes as it does under a slight pressure in r²SCAN. At each volume, r²SCAN relaxed the atoms."], "values": {"volume": 12.21}, "minus_measured": {"volume": -0.03}}]}, "without_a_value": [{"methods": ["OFR2 in VASP"], "why": "Our set-up doesn't run it."}]}